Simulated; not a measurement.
{"formula": "ZnS", "space_group": "F-43m", "property": "sound and Debye temperature", "units": {"longitudinal speed of sound": "km/s", "transverse speed of sound": "km/s", "Debye temperature": "K"}, "notes": ["The starting structure is a measured one from the Crystallography Open Database, with 2 atoms in the primitive cell.", "A method without structure_from relaxed the crystal itself. Its time sums all of its runs on this crystal, with any search of magnetic orders. A method with structure_from starts from that ground state, whose runs its time leaves out, and so does one with relaxed_again_from, which then relaxes the crystal by its own method. Runs on elements and free atoms, which many crystals share, are mostly left out too. Machines differ, so like runs' times can differ severalfold. K-points are counted before symmetry."], "measured": [{"quantity": "longitudinal speed of sound", "value": 5.4, "conditions": "from the elastic moduli and density", "source": "assessed by Schmitt, Treatise on Geophysics, 2015"}, {"quantity": "transverse speed of sound", "value": 2.78, "conditions": "from the shear modulus and density", "source": "assessed by Schmitt, Treatise on Geophysics, 2015"}, {"quantity": "Debye temperature", "value": 339, "conditions": "from the low-temperature heat capacity", "source": "Birch, Journal of Physics C: Solid State Physics, 1975"}], "calculated": {"the local density approximation": [{"method": "LDA, from the elastic constants", "program": "our DFT code", "structure_from": "LDA", "calculation": "Christoffel's equation for sound", "values": {"longitudinal speed of sound": 5.59, "transverse speed of sound": 2.93, "Debye temperature": 364}, "minus_measured": {"longitudinal speed of sound": 0.19, "transverse speed of sound": 0.15, "Debye temperature": 25}, "vCPU_hours": 0.024, "longest_run": "Our DFT code, LDA relaxation in a fixed cell for the elastic constants (2 atoms, 8×8×8 k-mesh, 3 steps): 12 s on 4 vCPUs (Intel Xeon)"}], "GGAs": [{"method": "AM05, from the elastic constants", "program": "VASP 6.6.1", "structure_from": "AM05", "calculation": "Christoffel's equation for sound", "values": {"longitudinal speed of sound": 5.42, "transverse speed of sound": 2.92, "Debye temperature": 357}, "minus_measured": {"longitudinal speed of sound": 0.02, "transverse speed of sound": 0.14, "Debye temperature": 18}}, {"method": "BLYP, from the elastic constants", "program": "our DFT code", "structure_from": "BLYP", "calculation": "Christoffel's equation for sound", "values": {"longitudinal speed of sound": 5.23, "transverse speed of sound": 2.93, "Debye temperature": 347}, "minus_measured": {"longitudinal speed of sound": -0.17, "transverse speed of sound": 0.15, "Debye temperature": 8}, "vCPU_hours": 0.021, "longest_run": "Our DFT code, BLYP relaxation in a fixed cell for the elastic constants (2 atoms, 432 k-points, 3 steps): 10 s on 4 vCPUs (Intel Xeon)"}, {"method": "PBE, from the elastic constants", "program": "our DFT code", "structure_from": "PBE", "calculation": "Christoffel's equation for sound", "values": {"longitudinal speed of sound": 5.33, "transverse speed of sound": 2.88, "Debye temperature": 348}, "minus_measured": {"longitudinal speed of sound": -0.07, "transverse speed of sound": 0.1, "Debye temperature": 9}, "vCPU_hours": 0.022, "longest_run": "Our DFT code, PBE relaxation in a fixed cell for the elastic constants (2 atoms, 432 k-points, 3 steps): 10 s on 4 vCPUs (Intel Xeon)"}, {"method": "PBEsol, from the elastic constants", "program": "our DFT code", "structure_from": "PBEsol", "calculation": "Christoffel's equation for sound", "values": {"longitudinal speed of sound": 5.45, "transverse speed of sound": 2.87, "Debye temperature": 353}, "minus_measured": {"longitudinal speed of sound": 0.05, "transverse speed of sound": 0.09, "Debye temperature": 14}, "vCPU_hours": 0.01, "longest_run": "Our DFT code, PBEsol relaxation in a fixed cell for the elastic constants (2 atoms, 8×8×8 k-mesh, 3 steps): 5 s on 4 vCPUs (Intel Xeon)"}, {"method": "revPBE, from the elastic constants", "program": "our DFT code", "structure_from": "revPBE", "calculation": "Christoffel's equation for sound", "values": {"longitudinal speed of sound": 5.23, "transverse speed of sound": 2.88, "Debye temperature": 344}, "minus_measured": {"longitudinal speed of sound": -0.17, "transverse speed of sound": 0.1, "Debye temperature": 5}, "vCPU_hours": 0.021, "longest_run": "Our DFT code, revPBE relaxation in a fixed cell for the elastic constants (2 atoms, 432 k-points, 3 steps): 10 s on 4 vCPUs (Intel Xeon)"}, {"method": "RPBE, from the elastic constants", "program": "our DFT code", "structure_from": "RPBE", "calculation": "Christoffel's equation for sound", "values": {"longitudinal speed of sound": 5.2, "transverse speed of sound": 2.88, "Debye temperature": 342}, "minus_measured": {"longitudinal speed of sound": -0.2, "transverse speed of sound": 0.1, "Debye temperature": 3}, "vCPU_hours": 0.022, "longest_run": "Our DFT code, RPBE relaxation in a fixed cell for the elastic constants (2 atoms, 432 k-points, 3 steps): 10 s on 4 vCPUs (Intel Xeon)"}], "GGAs with dispersion forces": [{"method": "BEEF-vdW, from the elastic constants", "program": "VASP 6.6.1", "structure_from": "BEEF-vdW", "calculation": "Christoffel's equation for sound", "values": {"longitudinal speed of sound": 5.28, "transverse speed of sound": 2.88, "Debye temperature": 346}, "minus_measured": {"longitudinal speed of sound": -0.12, "transverse speed of sound": 0.1, "Debye temperature": 7}}, {"method": "optB86b-vdW, from the elastic constants", "program": "VASP 6.6.1", "structure_from": "optB86b-vdW", "calculation": "Christoffel's equation for sound", "values": {"longitudinal speed of sound": 5.36, "transverse speed of sound": 2.83, "Debye temperature": 345}, "minus_measured": {"longitudinal speed of sound": -0.04, "transverse speed of sound": 0.05, "Debye temperature": 6}}, {"method": "optB88-vdW, from the elastic constants", "program": "VASP 6.6.1", "structure_from": "optB88-vdW", "calculation": "Christoffel's equation for sound", "values": {"longitudinal speed of sound": 5.34, "transverse speed of sound": 2.84, "Debye temperature": 343}, "minus_measured": {"longitudinal speed of sound": -0.06, "transverse speed of sound": 0.06, "Debye temperature": 4}}, {"method": "PBE+D3, from the elastic constants", "program": "our DFT code", "structure_from": "PBE+D3", "calculation": "Christoffel's equation for sound", "values": {"longitudinal speed of sound": 5.39, "transverse speed of sound": 2.83, "Debye temperature": 346}, "minus_measured": {"longitudinal speed of sound": -0.01, "transverse speed of sound": 0.05, "Debye temperature": 7}, "vCPU_hours": 0.027, "longest_run": "Our DFT code, PBE+D3 relaxation in a fixed cell for the elastic constants (2 atoms, 8×8×8 k-mesh, 3 steps): 12 s on 4 vCPUs (Intel Xeon)"}, {"method": "rev-vdW-DF2, from the elastic constants", "program": "VASP 6.6.1", "structure_from": "rev-vdW-DF2", "calculation": "Christoffel's equation for sound", "values": {"longitudinal speed of sound": 5.35, "transverse speed of sound": 2.84, "Debye temperature": 345}, "minus_measured": {"longitudinal speed of sound": -0.05, "transverse speed of sound": 0.06, "Debye temperature": 6}}, {"method": "revPBE+D3, from the elastic constants", "program": "our DFT code", "structure_from": "revPBE+D3", "calculation": "Christoffel's equation for sound", "values": {"longitudinal speed of sound": 5.34, "transverse speed of sound": 2.75, "Debye temperature": 338}, "minus_measured": {"longitudinal speed of sound": -0.06, "transverse speed of sound": -0.03, "Debye temperature": -1}, "vCPU_hours": 0.016, "longest_run": "Our DFT code, revPBE+D3 relaxation in a fixed cell for the elastic constants (2 atoms, 8×8×8 k-mesh, 3 steps): 7 s on 4 vCPUs (Intel Xeon)"}, {"method": "rVV10, from the elastic constants", "program": "VASP 6.6.1", "structure_from": "rVV10", "calculation": "Christoffel's equation for sound", "values": {"longitudinal speed of sound": 5.33, "transverse speed of sound": 2.84, "Debye temperature": 342}, "minus_measured": {"longitudinal speed of sound": -0.07, "transverse speed of sound": 0.06, "Debye temperature": 3}}, {"method": "vdW-DF-cx, from the elastic constants", "program": "VASP 6.6.1", "structure_from": "vdW-DF-cx", "calculation": "Christoffel's equation for sound", "values": {"longitudinal speed of sound": 5.4, "transverse speed of sound": 2.82, "Debye temperature": 346}, "minus_measured": {"longitudinal speed of sound": 0.0, "transverse speed of sound": 0.04, "Debye temperature": 7}}, {"method": "vdW-DF2, from the elastic constants", "program": "VASP 6.6.1", "structure_from": "vdW-DF2", "calculation": "Christoffel's equation for sound", "values": {"longitudinal speed of sound": 5.15, "transverse speed of sound": 2.84, "Debye temperature": 334}, "minus_measured": {"longitudinal speed of sound": -0.25, "transverse speed of sound": 0.06, "Debye temperature": -5}}, {"method": "vdW-DF3-opt2, from the elastic constants", "program": "VASP 6.6.1", "structure_from": "vdW-DF3-opt2", "calculation": "Christoffel's equation for sound", "values": {"longitudinal speed of sound": 5.37, "transverse speed of sound": 2.85, "Debye temperature": 346}, "minus_measured": {"longitudinal speed of sound": -0.03, "transverse speed of sound": 0.07, "Debye temperature": 7}}], "meta-GGAs": [{"method": "LAK, from the elastic constants", "program": "VASP 6.6.1", "structure_from": "LAK", "calculation": "Christoffel's equation for sound", "values": {"longitudinal speed of sound": 5.54, "transverse speed of sound": 2.95, "Debye temperature": 356}, "minus_measured": {"longitudinal speed of sound": 0.14, "transverse speed of sound": 0.17, "Debye temperature": 17}}, {"method": "MS2, from the elastic constants", "program": "VASP 6.6.1", "structure_from": "MS2", "calculation": "Christoffel's equation for sound", "values": {"longitudinal speed of sound": 5.52, "transverse speed of sound": 2.91, "Debye temperature": 355}, "minus_measured": {"longitudinal speed of sound": 0.12, "transverse speed of sound": 0.13, "Debye temperature": 16}}, {"method": "OFR2, from the elastic constants", "program": "VASP 6.6.1", "structure_from": "OFR2", "calculation": "Christoffel's equation for sound", "values": {"longitudinal speed of sound": 5.41, "transverse speed of sound": 2.84, "Debye temperature": 349}, "minus_measured": {"longitudinal speed of sound": 0.01, "transverse speed of sound": 0.06, "Debye temperature": 10}}, {"method": "revTPSS, from the elastic constants", "program": "VASP 6.6.1", "structure_from": "revTPSS", "calculation": "Christoffel's equation for sound", "values": {"longitudinal speed of sound": 5.29, "transverse speed of sound": 2.77, "Debye temperature": 337}, "minus_measured": {"longitudinal speed of sound": -0.11, "transverse speed of sound": -0.01, "Debye temperature": -2}}, {"method": "r²SCAN+D3, from the elastic constants", "program": "our DFT code", "structure_from": "r²SCAN+D3", "calculation": "Christoffel's equation for sound", "values": {"longitudinal speed of sound": 5.55, "transverse speed of sound": 2.92, "Debye temperature": 358}, "minus_measured": {"longitudinal speed of sound": 0.15, "transverse speed of sound": 0.14, "Debye temperature": 19}, "vCPU_hours": 0.064, "longest_run": "Our DFT code, r²SCAN+D3 relaxation in a fixed cell for the elastic constants (2 atoms, 8×8×8 k-mesh, 3 steps): 34 s on 4 vCPUs (Intel Xeon)"}, {"method": "r²SCAN+D4, from the elastic constants", "program": "our DFT code", "structure_from": "r²SCAN+D4", "calculation": "Christoffel's equation for sound", "values": {"longitudinal speed of sound": 5.54, "transverse speed of sound": 2.93, "Debye temperature": 358}, "minus_measured": {"longitudinal speed of sound": 0.14, "transverse speed of sound": 0.15, "Debye temperature": 19}, "vCPU_hours": 0.041, "longest_run": "Our DFT code, r²SCAN+D4 relaxation in a fixed cell for the elastic constants (2 atoms, 8×8×8 k-mesh, 3 steps): 24 s on 4 vCPUs (Intel Xeon)"}, {"method": "r²SCAN+rVV10, from the elastic constants", "program": "our DFT code", "structure_from": "r²SCAN+rVV10", "calculation": "Christoffel's equation for sound", "values": {"longitudinal speed of sound": 5.54, "transverse speed of sound": 2.91, "Debye temperature": 356}, "minus_measured": {"longitudinal speed of sound": 0.14, "transverse speed of sound": 0.13, "Debye temperature": 17}, "vCPU_hours": 0.062, "longest_run": "Our DFT code, r²SCAN+rVV10 relaxation in a fixed cell for the elastic constants (2 atoms, 8×8×8 k-mesh, 3 steps): 43 s on 4 vCPUs (Intel Xeon)"}, {"method": "r²SCAN, from the elastic constants", "program": "our DFT code", "structure_from": "r²SCAN", "calculation": "Christoffel's equation for sound", "values": {"longitudinal speed of sound": 5.53, "transverse speed of sound": 2.94, "Debye temperature": 359}, "minus_measured": {"longitudinal speed of sound": 0.13, "transverse speed of sound": 0.16, "Debye temperature": 20}, "vCPU_hours": 0.023, "longest_run": "Our DFT code, r²SCAN relaxation in a fixed cell for the elastic constants (2 atoms, 432 k-points, 3 steps): 14 s on 4 vCPUs (Intel Xeon Platinum 8259CL)"}, {"method": "r²SCAN, from the elastic constants", "program": "VASP 6.6.1", "structure_from": "r²SCAN", "calculation": "Christoffel's equation for sound", "values": {"longitudinal speed of sound": 5.55, "transverse speed of sound": 2.96, "Debye temperature": 361}, "minus_measured": {"longitudinal speed of sound": 0.15, "transverse speed of sound": 0.18, "Debye temperature": 22}}, {"method": "SCAN, from the elastic constants", "program": "VASP 6.6.1", "structure_from": "SCAN", "calculation": "Christoffel's equation for sound", "values": {"longitudinal speed of sound": 5.62, "transverse speed of sound": 2.96, "Debye temperature": 363}, "minus_measured": {"longitudinal speed of sound": 0.22, "transverse speed of sound": 0.18, "Debye temperature": 24}}], "hybrid functionals": [{"method": "B3LYP, from the polycrystal's moduli", "program": "our DFT code", "structure_from": "B3LYP", "calculation": "small strains in a hybrid", "notes": ["Our DFT code strained the relaxed crystal in B3LYP. Its stresses are corrected for a coarse k-mesh by runs of r²SCAN."], "values": {"Debye temperature": 362}, "minus_measured": {"Debye temperature": 23}, "vCPU_hours": 0.12, "longest_run": "Our DFT code, B3LYP relaxation in a fixed cell for the elastic constants (2 atoms, 5×5×5 k-mesh, 3 steps): 11 s on 16 vCPUs (AMD EPYC)"}, {"method": "HSE06+D3, from the polycrystal's moduli", "program": "our DFT code", "structure_from": "HSE06+D3", "calculation": "small strains in HSE06", "notes": ["Our DFT code strained the relaxed crystal in HSE06+D3. Its stresses are corrected for a coarse k-mesh by runs of r²SCAN+rVV10."], "values": {"Debye temperature": 358}, "minus_measured": {"Debye temperature": 19}, "vCPU_hours": 0.21, "longest_run": "Our DFT code, r²SCAN+rVV10 relaxation in a fixed cell for the elastic constants (2 atoms, 8×8×8 k-mesh, 3 steps): 52 s on 4 vCPUs (Intel Xeon)"}, {"method": "HSE06, from the polycrystal's moduli", "program": "our DFT code", "structure_from": "HSE06", "calculation": "small strains in HSE06", "notes": ["Our DFT code strained the relaxed crystal in HSE06. Its stresses are corrected for a coarse k-mesh by runs of r²SCAN."], "values": {"Debye temperature": 359}, "minus_measured": {"Debye temperature": 20}, "vCPU_hours": 0.15, "longest_run": "Our DFT code, r²SCAN relaxation in a fixed cell for the elastic constants (2 atoms, 432 k-points, 3 steps): 23 s on 4 vCPUs (Intel Xeon)"}, {"method": "HSEsol, from the polycrystal's moduli", "program": "our DFT code", "structure_from": "HSEsol", "calculation": "small strains in a hybrid", "notes": ["Our DFT code strained the relaxed crystal in HSEsol. Its stresses are corrected for a coarse k-mesh by runs of r²SCAN."], "values": {"Debye temperature": 363}, "minus_measured": {"Debye temperature": 24}, "vCPU_hours": 0.14, "longest_run": "Our DFT code, HSEsol relaxation in a fixed cell for the elastic constants (2 atoms, 5×5×5 k-mesh, 2 steps): 12 s on 16 vCPUs (AMD EPYC)"}, {"method": "PBE0, from the polycrystal's moduli", "program": "our DFT code", "structure_from": "PBE0", "calculation": "small strains in a hybrid", "notes": ["Our DFT code strained the relaxed crystal in PBE0. Its stresses are corrected for a coarse k-mesh by runs of r²SCAN."], "values": {"Debye temperature": 361}, "minus_measured": {"Debye temperature": 22}, "vCPU_hours": 0.15, "longest_run": "Our DFT code, PBE0 relaxation in a fixed cell for the elastic constants (2 atoms, 5×5×5 k-mesh, 2 steps): 16 s on 16 vCPUs (AMD EPYC)"}, {"method": "r²SCAN0, from the polycrystal's moduli", "program": "our DFT code", "structure_from": "r²SCAN0", "calculation": "small strains in a hybrid", "notes": ["Our DFT code strained the relaxed crystal in r²SCAN0. Its stresses are corrected for a coarse k-mesh by runs of r²SCAN."], "values": {"Debye temperature": 366}, "minus_measured": {"Debye temperature": 27}, "vCPU_hours": 0.13, "longest_run": "Our DFT code, r²SCAN0 relaxation in a fixed cell for the elastic constants (2 atoms, 5×5×5 k-mesh, 1 step): 16 s on 16 vCPUs (AMD EPYC)"}, {"method": "r²SCANh, from the polycrystal's moduli", "program": "our DFT code", "structure_from": "r²SCANh", "calculation": "small strains in a hybrid", "notes": ["Our DFT code strained the relaxed crystal in r²SCANh. Its stresses are corrected for a coarse k-mesh by runs of r²SCAN."], "values": {"Debye temperature": 364}, "minus_measured": {"Debye temperature": 25}, "vCPU_hours": 0.15, "longest_run": "Our DFT code, r²SCANh relaxation in a fixed cell for the elastic constants (2 atoms, 5×5×5 k-mesh, 1 step): 19 s on 16 vCPUs (AMD EPYC)"}]}}